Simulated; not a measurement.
{"formula": "Ba3Cr2O8", "space_group": "R-3m", "property": "cell", "units": {"volume": "Å³ per atom", "a": "Å", "c": "Å"}, "notes": ["The measured volume is a single paper's, mostly at room temperature, and other papers' can differ from it by 1 or 2%.", "A calculated cell leaves out zero-point and thermal expansion, unless its method names them.", "The starting structure is a measured one from the Crystallography Open Database, with 13 atoms in the primitive cell.", "The ground states with a U are in r²SCAN+U (U = 1 eV on Cr) and PBE+U (U = 2.8 eV on Cr).", "Each ground state has the lowest of a few collinear magnetic orders, which needn't be the real crystal's.", "A method without structure_from relaxed the crystal itself. Its time sums all of its runs on this crystal, with any search of magnetic orders. A method with structure_from starts from that ground state, whose runs its time leaves out, and so does one with relaxed_again_from, which then relaxes the crystal by its own method. Runs on elements and free atoms, which many crystals share, are mostly left out too. Machines differ, so like runs' times can differ severalfold. K-points are counted before symmetry."], "notes_on_several_methods": [{"methods": ["LDA", "BLYP", "PBE", "PBEsol", "revPBE", "RPBE", "PBE+D3", "revPBE+D3"], "note": "The ground state's runs didn't search the filling of the open d or f shell, so a state of lower energy, perhaps with a gap, may have been missed."}], "measured": [{"quantity": "volume", "value": 15.68, "conditions": "at an unlisted temperature", "source": "Aczel et al., Acta Crystallographica E, 2007; COD 2216715"}, {"quantity": "a", "value": 5.745, "conditions": "at an unlisted temperature", "source": "Aczel et al., Acta Crystallographica E, 2007; COD 2216715"}, {"quantity": "c", "value": 21.388, "conditions": "at an unlisted temperature", "source": "Aczel et al., Acta Crystallographica E, 2007; COD 2216715"}], "calculated": {"the local density approximation": [{"method": "LDA", "program": "dft", "values": {"volume": 14.64, "a": 5.6, "c": 21.019}, "minus_measured": {"volume": -1.04, "a": -0.145, "c": -0.369}, "volume_above_measured_percent": -6.6, "magnetic_order": "ferromagnetic, undecided", "vCPU_hours": 1.8, "longest_run": "LDA relaxation (13 atoms, 200 k-points, spin-polarised, 10 steps): 87 s on 16 vCPUs (AMD EPYC)"}], "GGAs": [{"method": "BLYP", "program": "dft", "values": {"volume": 16.78, "a": 5.903, "c": 21.688}, "minus_measured": {"volume": 1.1, "a": 0.158, "c": 0.3}, "volume_above_measured_percent": 7.1, "magnetic_order": "ferromagnetic", "vCPU_hours": 1.7, "longest_run": "BLYP single point (26 atoms, 392 k-points, spin-polarised): 84 s on 16 vCPUs (Intel Xeon)"}, {"method": "PBE", "program": "dft", "values": {"volume": 16.07, "a": 5.804, "c": 21.484}, "minus_measured": {"volume": 0.39, "a": 0.059, "c": 0.096}, "volume_above_measured_percent": 2.5, "magnetic_order": "ferromagnetic", "vCPU_hours": 1.8, "longest_run": "PBE relaxation (13 atoms, 200 k-points, spin-polarised, 11 steps): 54 s on 16 vCPUs (AMD EPYC)"}, {"method": "PBEsol", "program": "dft", "values": {"volume": 15.22, "a": 5.684, "c": 21.211}, "minus_measured": {"volume": -0.46, "a": -0.061, "c": -0.177}, "volume_above_measured_percent": -2.9, "magnetic_order": "ferromagnetic", "vCPU_hours": 1.5, "longest_run": "PBEsol single point (52 atoms, 64 k-points, spin-polarised, light settings): 62 s on 16 vCPUs (AMD EPYC)"}, {"method": "revPBE", "program": "dft", "values": {"volume": 16.65, "a": 5.881, "c": 21.677}, "minus_measured": {"volume": 0.97, "a": 0.136, "c": 0.289}, "volume_above_measured_percent": 6.2, "magnetic_order": "ferromagnetic", "vCPU_hours": 1.6, "longest_run": "revPBE relaxation (13 atoms, 200 k-points, spin-polarised, 9 steps): 92 s on 16 vCPUs (AMD EPYC)"}, {"method": "RPBE", "program": "dft", "values": {"volume": 16.86, "a": 5.907, "c": 21.762}, "minus_measured": {"volume": 1.18, "a": 0.162, "c": 0.374}, "volume_above_measured_percent": 7.6, "magnetic_order": "ferromagnetic", "vCPU_hours": 1.6, "longest_run": "RPBE relaxation (13 atoms, 420 k-points, spin-polarised, 2 steps): 95 s on 16 vCPUs (Intel Xeon)"}], "GGAs with dispersion forces": [{"method": "PBE+D3", "program": "dft", "values": {"volume": 15.66, "a": 5.746, "c": 21.359}, "minus_measured": {"volume": -0.02, "a": 0.001, "c": -0.029}, "volume_above_measured_percent": -0.1, "magnetic_order": "ferromagnetic", "vCPU_hours": 1.8, "longest_run": "PBE+D3 relaxation (13 atoms, 486 k-points, spin-polarised, 2 steps): 74 s on 16 vCPUs (AMD EPYC)"}, {"method": "revPBE+D3", "program": "dft", "values": {"volume": 15.83, "a": 5.771, "c": 21.402}, "minus_measured": {"volume": 0.15, "a": 0.026, "c": 0.014}, "volume_above_measured_percent": 1.0, "magnetic_order": "ferromagnetic", "vCPU_hours": 2.2, "longest_run": "revPBE+D3 relaxation (13 atoms, 200 k-points, spin-polarised, 9 steps): 2.5 min on 16 vCPUs (AMD EPYC)"}], "meta-GGAs": [{"method": "r²SCAN", "program": "dft", "values": {"volume": 15.68, "a": 5.745, "c": 21.393}, "minus_measured": {"volume": 0.0, "a": 0.0, "c": 0.005}, "volume_above_measured_percent": 0.0, "magnetic_order": "antiferromagnetic, undecided", "vCPU_hours": 4.8, "longest_run": "r²SCAN relaxation (13 atoms, 100 k-points, spin-polarised, 14 steps): 3.1 min on 16 vCPUs (AMD EPYC)"}, {"method": "r²SCAN+D3", "program": "dft", "values": {"volume": 15.5, "a": 5.719, "c": 21.338}, "minus_measured": {"volume": -0.18, "a": -0.026, "c": -0.05}, "volume_above_measured_percent": -1.1, "magnetic_order": "antiferromagnetic, undecided", "vCPU_hours": 4.6, "longest_run": "r²SCAN+D3 single point with band energies (26 atoms, 392 k-points, bands at 20 k-points, spin-polarised): 2.5 min on 16 vCPUs (AMD EPYC)"}, {"method": "r²SCAN+D4", "program": "dft", "values": {"volume": 15.53, "a": 5.725, "c": 21.338}, "minus_measured": {"volume": -0.15, "a": -0.02, "c": -0.05}, "volume_above_measured_percent": -0.9, "magnetic_order": "antiferromagnetic, undecided", "vCPU_hours": 5.0, "longest_run": "r²SCAN+D4 relaxation (13 atoms, 192 k-points, spin-polarised, 8 steps): 3.1 min on 16 vCPUs (AMD EPYC)"}, {"method": "r²SCAN+rVV10", "program": "dft", "values": {"volume": 15.42, "a": 5.706, "c": 21.327}, "minus_measured": {"volume": -0.26, "a": -0.039, "c": -0.061}, "volume_above_measured_percent": -1.6, "magnetic_order": "antiferromagnetic, undecided", "vCPU_hours": 5.3, "longest_run": "r²SCAN+rVV10 relaxation (13 atoms, 100 k-points, spin-polarised, 13 steps): 3.4 min on 16 vCPUs (AMD EPYC)"}], "functionals with a Hubbard U": [{"method": "PBE+U", "program": "dft", "values": {"volume": 16.11}, "minus_measured": {"volume": 0.43}, "volume_above_measured_percent": 2.8, "magnetic_order": "ferromagnetic", "vCPU_hours": 4.1, "longest_run": "PBE+U single point (52 atoms, 60 k-points, spin-polarised): 5.4 min on 16 vCPUs (AMD EPYC)", "notes_on_the_results": {"notes": ["Its relaxed structure has space group C2."]}}, {"method": "r²SCAN+U", "program": "dft", "values": {"volume": 15.69}, "minus_measured": {"volume": 0.01}, "volume_above_measured_percent": 0.1, "magnetic_order": "ferromagnetic", "vCPU_hours": 7.4, "longest_run": "r²SCAN+U single point (52 atoms, 60 k-points, spin-polarised): 11 min on 16 vCPUs (AMD EPYC)", "notes_on_the_results": {"notes": ["Its relaxed structure has space group C2."]}}], "hybrid functionals": [{"method": "B3LYP", "program": "dft", "values": {"volume": 16.3, "a": 5.843, "c": 21.498}, "minus_measured": {"volume": 0.62, "a": 0.098, "c": 0.11}, "volume_above_measured_percent": 4.0, "magnetic_order": "antiferromagnetic, undecided", "vCPU_hours": 25, "longest_run": "B3LYP relaxation (26 atoms, 25 k-points, spin-polarised, 7 steps): 22 min on 16 vCPUs (AMD EPYC)"}, {"method": "HSE06", "program": "dft", "values": {"volume": 15.71, "a": 5.762, "c": 21.308}, "minus_measured": {"volume": 0.03, "a": 0.017, "c": -0.08}, "volume_above_measured_percent": 0.2, "magnetic_order": "antiferromagnetic, undecided", "vCPU_hours": 25, "longest_run": "HSE06 relaxation (26 atoms, 25 k-points, spin-polarised, 6 steps): 18 min on 16 vCPUs (AMD EPYC)"}, {"method": "HSE06+D3", "program": "dft", "values": {"volume": 15.18, "a": 5.687, "c": 21.141}, "minus_measured": {"volume": -0.5, "a": -0.058, "c": -0.247}, "volume_above_measured_percent": -3.1, "magnetic_order": "antiferromagnetic, undecided", "vCPU_hours": 29, "longest_run": "HSE06+D3 relaxation (26 atoms, 25 k-points, spin-polarised, 6 steps): 25 min on 16 vCPUs (AMD EPYC)"}, {"method": "HSEsol", "program": "dft", "values": {"volume": 15.12, "a": 5.68, "c": 21.1}, "minus_measured": {"volume": -0.56, "a": -0.065, "c": -0.288}, "volume_above_measured_percent": -3.5, "magnetic_order": "antiferromagnetic, undecided", "vCPU_hours": 28, "longest_run": "HSEsol relaxation (26 atoms, 25 k-points, spin-polarised, 7 steps): 42 min on 16 vCPUs (Intel Xeon)"}, {"method": "PBE0", "program": "dft", "values": {"volume": 15.69, "a": 5.759, "c": 21.302}, "minus_measured": {"volume": 0.01, "a": 0.014, "c": -0.086}, "volume_above_measured_percent": 0.1, "magnetic_order": "antiferromagnetic, undecided", "vCPU_hours": 29, "longest_run": "PBE0 relaxation (26 atoms, 25 k-points, spin-polarised, 6 steps): 38 min on 16 vCPUs (Intel Xeon)"}, {"method": "r²SCAN0", "program": "dft", "values": {"volume": 15.47, "a": 5.725, "c": 21.261}, "minus_measured": {"volume": -0.21, "a": -0.02, "c": -0.127}, "volume_above_measured_percent": -1.3, "magnetic_order": "antiferromagnetic, undecided", "vCPU_hours": 30, "longest_run": "r²SCAN0 single point with band energies (26 atoms, 30 k-points, bands at 2 k-points, spin-polarised): 23 min on 16 vCPUs (AMD EPYC)"}, {"method": "r²SCANh", "program": "dft", "values": {"volume": 15.61, "a": 5.741, "c": 21.323}, "minus_measured": {"volume": -0.07, "a": -0.004, "c": -0.065}, "volume_above_measured_percent": -0.4, "magnetic_order": "antiferromagnetic, undecided", "vCPU_hours": 20, "longest_run": "r²SCANh relaxation (26 atoms, 25 k-points, spin-polarised, 5 steps): 14 min on 16 vCPUs (AMD EPYC)"}]}}